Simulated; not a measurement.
{"formula": "GaV4Se8", "space_group": "F-43m", "property": "cell", "units": {"volume": "Å³ per atom", "a": "Å"}, "notes": ["The measured volume is a single paper's, mostly at room temperature, and other papers' can differ from it by 1 or 2%.", "A calculated cell leaves out zero-point and thermal expansion, unless its method names them.", "The starting structure is a measured one from the Crystallography Open Database, with 13 atoms in the primitive cell.", "The ground states with a U are in PBE+U (U = 2.4 eV on V).", "Each ground state has the lowest of a few collinear magnetic orders, which needn't be the real crystal's.", "A method without structure_from relaxed the crystal itself. Its time sums all of its runs on this crystal, with any search of magnetic orders. A method with structure_from starts from that ground state, whose runs its time leaves out, and so does one with relaxed_again_from, which then relaxes the crystal by its own method. Runs on elements and free atoms, which many crystals share, are mostly left out too. Machines differ, so like runs' times can differ severalfold. K-points are counted before symmetry."], "notes_on_several_methods": [{"methods": ["AM05", "BLYP", "PBE", "PBEsol", "revPBE", "RPBE", "BEEF-vdW", "optB86b-vdW", "optB88-vdW", "PBE+D3", "rev-vdW-DF2", "revPBE+D3", "rVV10", "vdW-DF-cx", "vdW-DF2", "vdW-DF3-opt2", "LAK", "MS2", "OFR2", "revTPSS", "r²SCAN", "r²SCAN+D3", "r²SCAN+D4", "r²SCAN+rVV10", "SCAN"], "note": "The ground state's runs didn't search the filling of the open d or f shell, so a state of lower energy, perhaps with a gap, may have been missed."}], "measured": [{"quantity": "volume", "value": 20.02, "conditions": "at an unlisted temperature", "source": "Haeuseler et al., International Journal of Inorganic Materials 3, 409, 2001; COD 1526225"}, {"quantity": "a", "value": 10.135, "conditions": "at an unlisted temperature", "source": "Haeuseler et al., International Journal of Inorganic Materials 3, 409, 2001; COD 1526225"}], "calculated": {"the local density approximation": [{"method": "LDA", "program": "our DFT code", "values": {"volume": 18.63, "a": 9.894}, "minus_measured": {"volume": -1.39, "a": -0.241}, "volume_above_measured_percent": -7.0, "magnetic_order": "none", "vCPU_hours": 0.54, "longest_run": "Our DFT code, LDA single point (13 atoms, 7×7×7 k-mesh, spin-polarised): 48 s on 4 vCPUs (AMD EPYC)"}], "GGAs": [{"method": "AM05", "program": "VASP 6.6.1", "values": {"volume": 19.27, "a": 10.006}, "minus_measured": {"volume": -0.75, "a": -0.129}, "volume_above_measured_percent": -3.8, "magnetic_order": "ferromagnetic, undecided"}, {"method": "BLYP", "program": "our DFT code", "values": {"volume": 22.24, "a": 10.496}, "minus_measured": {"volume": 2.22, "a": 0.361}, "volume_above_measured_percent": 11.1, "magnetic_order": "ferromagnetic", "vCPU_hours": 1.5, "longest_run": "Our DFT code, BLYP relaxation (26 atoms, 216 k-points, spin-polarised, 5 steps): 2.1 min on 16 vCPUs (Intel Xeon)"}, {"method": "PBE", "program": "VASP 6.6.1", "values": {"volume": 20.65, "a": 10.24}, "minus_measured": {"volume": 0.63, "a": 0.105}, "volume_above_measured_percent": 3.1, "magnetic_order": "ferromagnetic"}, {"method": "PBE", "program": "our DFT code", "values": {"volume": 20.63, "a": 10.236}, "minus_measured": {"volume": 0.61, "a": 0.101}, "volume_above_measured_percent": 3.0, "magnetic_order": "ferromagnetic", "vCPU_hours": 1.1, "longest_run": "Our DFT code, PBE single point (26 atoms, 216 k-points, spin-polarised): 65 s on 16 vCPUs (AMD EPYC)"}, {"method": "PBEsol", "program": "our DFT code", "values": {"volume": 19.51, "a": 10.049}, "minus_measured": {"volume": -0.51, "a": -0.086}, "volume_above_measured_percent": -2.5, "magnetic_order": "ferromagnetic", "vCPU_hours": 3.8, "longest_run": "Our DFT code, PBEsol relaxation (26 atoms, 72 k-points, spin-polarised, 6 steps): 7.1 min on 16 vCPUs (AMD EPYC)"}, {"method": "PBEsol", "program": "VASP 6.6.1", "values": {"volume": 19.54, "a": 10.053}, "minus_measured": {"volume": -0.48, "a": -0.082}, "volume_above_measured_percent": -2.4, "magnetic_order": "ferromagnetic"}, {"method": "revPBE", "program": "our DFT code", "values": {"volume": 21.2, "a": 10.33}, "minus_measured": {"volume": 1.18, "a": 0.195}, "volume_above_measured_percent": 5.9, "magnetic_order": "ferromagnetic", "vCPU_hours": 1.5, "longest_run": "Our DFT code, revPBE single point (13 atoms, 5×5×5 k-mesh, spin-polarised, light settings): 99 s on 16 vCPUs (AMD EPYC)"}, {"method": "RPBE", "program": "our DFT code", "values": {"volume": 21.43, "a": 10.368}, "minus_measured": {"volume": 1.41, "a": 0.233}, "volume_above_measured_percent": 7.0, "magnetic_order": "ferromagnetic", "vCPU_hours": 0.98, "longest_run": "Our DFT code, RPBE single point (13 atoms, 5×5×5 k-mesh, spin-polarised, light settings): 52 s on 4 vCPUs (AMD EPYC)"}], "GGAs with dispersion forces": [{"method": "BEEF-vdW", "program": "VASP 6.6.1", "values": {"volume": 21.07, "a": 10.309}, "minus_measured": {"volume": 1.05, "a": 0.174}, "volume_above_measured_percent": 5.3, "magnetic_order": "ferromagnetic"}, {"method": "optB86b-vdW", "program": "VASP 6.6.1", "values": {"volume": 20.13, "a": 10.153}, "minus_measured": {"volume": 0.11, "a": 0.018}, "volume_above_measured_percent": 0.5, "magnetic_order": "ferromagnetic"}, {"method": "optB88-vdW", "program": "VASP 6.6.1", "values": {"volume": 20.6, "a": 10.231}, "minus_measured": {"volume": 0.58, "a": 0.096}, "volume_above_measured_percent": 2.9, "magnetic_order": "ferromagnetic"}, {"method": "PBE+D3", "program": "our DFT code", "values": {"volume": 19.6, "a": 10.063}, "minus_measured": {"volume": -0.42, "a": -0.072}, "volume_above_measured_percent": -2.1, "magnetic_order": "ferromagnetic", "vCPU_hours": 1.6, "longest_run": "Our DFT code, PBE+D3 single point (13 atoms, 5×5×5 k-mesh, spin-polarised, light settings): 76 s on 4 vCPUs (Intel Xeon)"}, {"method": "rev-vdW-DF2", "program": "VASP 6.6.1", "values": {"volume": 20.16, "a": 10.158}, "minus_measured": {"volume": 0.14, "a": 0.023}, "volume_above_measured_percent": 0.7, "magnetic_order": "ferromagnetic"}, {"method": "revPBE+D3", "program": "our DFT code", "values": {"volume": 19.17, "a": 9.989}, "minus_measured": {"volume": -0.85, "a": -0.146}, "volume_above_measured_percent": -4.3, "magnetic_order": "ferromagnetic", "vCPU_hours": 1.7, "longest_run": "Our DFT code, revPBE+D3 relaxation (13 atoms, 6×6×6 k-mesh, spin-polarised, 7 steps): 2.2 min on 16 vCPUs (Intel Xeon)"}, {"method": "rVV10", "program": "VASP 6.6.1", "values": {"volume": 21.08, "a": 10.31}, "minus_measured": {"volume": 1.06, "a": 0.175}, "volume_above_measured_percent": 5.3, "magnetic_order": "ferromagnetic"}, {"method": "vdW-DF-cx", "program": "VASP 6.6.1", "values": {"volume": 19.78, "a": 10.094}, "minus_measured": {"volume": -0.24, "a": -0.041}, "volume_above_measured_percent": -1.2, "magnetic_order": "ferromagnetic"}, {"method": "vdW-DF2", "program": "VASP 6.6.1", "values": {"volume": 22.77, "a": 10.579}, "minus_measured": {"volume": 2.75, "a": 0.444}, "volume_above_measured_percent": 13.7, "magnetic_order": "ferromagnetic"}, {"method": "vdW-DF3-opt2", "program": "VASP 6.6.1", "values": {"volume": 20.04, "a": 10.138}, "minus_measured": {"volume": 0.02, "a": 0.003}, "volume_above_measured_percent": 0.1, "magnetic_order": "ferromagnetic"}], "meta-GGAs": [{"method": "LAK", "program": "VASP 6.6.1", "values": {"volume": 21.44, "a": 10.369}, "minus_measured": {"volume": 1.42, "a": 0.234}, "volume_above_measured_percent": 7.1, "magnetic_order": "ferromagnetic"}, {"method": "MS2", "program": "VASP 6.6.1", "notes": ["In our tests on magnetic metals, MS2's runs in VASP on one structure settled in states up to 0.17 eV per atom apart."], "values": {"volume": 20.14, "a": 10.155}, "minus_measured": {"volume": 0.12, "a": 0.02}, "volume_above_measured_percent": 0.6, "magnetic_order": "ferromagnetic"}, {"method": "OFR2", "program": "VASP 6.6.1", "values": {"volume": 19.81, "a": 10.1}, "minus_measured": {"volume": -0.21, "a": -0.035}, "volume_above_measured_percent": -1.0, "magnetic_order": "ferromagnetic"}, {"method": "revTPSS", "program": "VASP 6.6.1", "values": {"volume": 19.99, "a": 10.131}, "minus_measured": {"volume": -0.03, "a": -0.004}, "volume_above_measured_percent": -0.1, "magnetic_order": "ferromagnetic"}, {"method": "r²SCAN", "program": "our DFT code", "values": {"volume": 20.42, "a": 10.202}, "minus_measured": {"volume": 0.4, "a": 0.067}, "volume_above_measured_percent": 2.0, "magnetic_order": "ferromagnetic", "vCPU_hours": 2.4, "longest_run": "Our DFT code, r²SCAN relaxation (26 atoms, 72 k-points, spin-polarised, 10 steps): 95 s on 16 vCPUs (AMD EPYC)"}, {"method": "r²SCAN", "program": "VASP 6.6.1", "values": {"volume": 20.42, "a": 10.202}, "minus_measured": {"volume": 0.4, "a": 0.067}, "volume_above_measured_percent": 2.0, "magnetic_order": "ferromagnetic"}, {"method": "r²SCAN", "program": "ABINIT 10.8.3", "values": {"volume": 20.45, "a": 10.207}, "minus_measured": {"volume": 0.43, "a": 0.072}, "volume_above_measured_percent": 2.2, "magnetic_order": "ferromagnetic"}, {"method": "r²SCAN+D3", "program": "our DFT code", "values": {"volume": 19.96, "a": 10.125}, "minus_measured": {"volume": -0.06, "a": -0.01}, "volume_above_measured_percent": -0.3, "magnetic_order": "ferromagnetic", "vCPU_hours": 1.2, "longest_run": "Our DFT code, r²SCAN+D3 single point (13 atoms, 5×5×5 k-mesh, spin-polarised, light settings): 52 s on 4 vCPUs (AMD EPYC)"}, {"method": "r²SCAN+D4", "program": "our DFT code", "values": {"volume": 20.14, "a": 10.155}, "minus_measured": {"volume": 0.12, "a": 0.02}, "volume_above_measured_percent": 0.6, "magnetic_order": "ferromagnetic", "vCPU_hours": 2.4, "longest_run": "Our DFT code, r²SCAN+D4 relaxation (26 atoms, 72 k-points, spin-polarised, 10 steps): 1.8 min on 16 vCPUs (AMD EPYC)"}, {"method": "r²SCAN+rVV10", "program": "our DFT code", "values": {"volume": 20.09, "a": 10.148}, "minus_measured": {"volume": 0.07, "a": 0.013}, "volume_above_measured_percent": 0.4, "magnetic_order": "ferromagnetic", "vCPU_hours": 1.4, "longest_run": "Our DFT code, r²SCAN+rVV10 single point (26 atoms, 216 k-points, spin-polarised): 43 s on 16 vCPUs (AMD EPYC)"}, {"method": "SCAN", "program": "VASP 6.6.1", "values": {"volume": 20.27, "a": 10.177}, "minus_measured": {"volume": 0.25, "a": 0.042}, "volume_above_measured_percent": 1.2, "magnetic_order": "ferromagnetic"}], "functionals with a Hubbard U": [{"method": "PBE+U", "program": "our DFT code", "values": {"volume": 22.09}, "minus_measured": {"volume": 2.07}, "volume_above_measured_percent": 10.3, "magnetic_order": "ferromagnetic", "vCPU_hours": 2.9, "longest_run": "Our DFT code, PBE+U search for the lowest filling of the orbitals (13 atoms, 2×2×2 k-mesh, spin-polarised, light settings): 3.4 min on 4 vCPUs (AMD EPYC)"}], "hybrid functionals": [{"method": "B3LYP", "program": "our DFT code", "values": {"volume": 22.91}, "minus_measured": {"volume": 2.89}, "volume_above_measured_percent": 14.5, "magnetic_order": "ferromagnetic", "vCPU_hours": 300, "longest_run": "Our DFT code, B3LYP relaxation (26 atoms, 16 k-points, spin-polarised, 20 steps): 6.9 h on 32 vCPUs (AMD EPYC)", "notes_on_the_results": {"notes": ["Its relaxed structure has space group C2."]}}, {"method": "HSE06", "program": "our DFT code", "values": {"volume": 21.15}, "minus_measured": {"volume": 1.13}, "volume_above_measured_percent": 5.7, "magnetic_order": "ferromagnetic", "vCPU_hours": 357, "longest_run": "Our DFT code, HSE06 relaxation (26 atoms, 16 k-points, spin-polarised, 17 steps): 6.8 h on 32 vCPUs (Intel Xeon)"}, {"method": "HSE06+D3", "program": "our DFT code", "values": {"volume": 19.85}, "minus_measured": {"volume": -0.17}, "volume_above_measured_percent": -0.9, "magnetic_order": "ferromagnetic", "vCPU_hours": 187, "longest_run": "Our DFT code, HSE06+D3 relaxation (26 atoms, 16 k-points, spin-polarised, 11 steps): 3.2 h on 32 vCPUs (AMD EPYC)"}, {"method": "HSEsol", "program": "our DFT code", "values": {"volume": 20.32}, "minus_measured": {"volume": 0.3}, "volume_above_measured_percent": 1.5, "magnetic_order": "ferromagnetic", "vCPU_hours": 202, "longest_run": "Our DFT code, HSEsol relaxation (26 atoms, 16 k-points, spin-polarised, 13 steps): 2.6 h on 32 vCPUs (AMD EPYC)"}, {"method": "PBE0", "program": "our DFT code", "values": {"volume": 21.17}, "minus_measured": {"volume": 1.15}, "volume_above_measured_percent": 5.7, "magnetic_order": "ferromagnetic", "vCPU_hours": 347, "longest_run": "Our DFT code, PBE0 relaxation (26 atoms, 16 k-points, spin-polarised, 14 steps): 7.8 h on 32 vCPUs (Intel Xeon)", "notes_on_the_results": {"notes": ["Its relaxed structure has space group C222_1, to within 0.1 Å."]}}, {"method": "r²SCAN0", "program": "our DFT code", "values": {"volume": 21.68}, "minus_measured": {"volume": 1.66}, "volume_above_measured_percent": 8.3, "magnetic_order": "ferromagnetic", "vCPU_hours": 332, "longest_run": "Our DFT code, r²SCAN0 relaxation (26 atoms, 16 k-points, spin-polarised, 20 steps): 7.9 h on 32 vCPUs (AMD EPYC)", "notes_on_the_results": {"notes": ["Its relaxed structure has space group C2."]}}, {"method": "r²SCANh", "program": "our DFT code", "values": {"volume": 21.17}, "minus_measured": {"volume": 1.15}, "volume_above_measured_percent": 5.8, "magnetic_order": "ferromagnetic", "vCPU_hours": 130, "longest_run": "Our DFT code, r²SCANh relaxation (26 atoms, 16 k-points, spin-polarised, 11 steps): 1.8 h on 32 vCPUs (AMD EPYC)"}]}, "without_a_value": [{"methods": ["r²SCAN-L in VASP"], "why": "It gave no result. The electrons settled in another state when the bands were calculated."}], "notes_on_the_results": {"notes_on_several_methods": [{"methods": ["HSE06", "HSE06+D3", "HSEsol", "r²SCANh"], "note": "Its relaxed structure has space group C222_1."}]}}